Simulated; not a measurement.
{"formula": "Pb", "space_group": "Fm-3m", "property": "thermal expansion", "units": {"linear thermal expansion": "10⁻⁶/K"}, "notes": ["The starting structure is a measured one from the Crystallography Open Database, with 1 atom in the primitive cell.", "A method without structure_from relaxed the crystal itself. Its time sums all of its runs on this crystal, with any search of magnetic orders. A method with structure_from starts from that ground state, whose runs its time leaves out, and so does one with relaxed_again_from, which then relaxes the crystal by its own method. Runs on elements and free atoms, which many crystals share, are mostly left out too. Machines differ, so like runs' times can differ severalfold. K-points are counted before symmetry."], "notes_on_several_methods": [{"methods": "all", "note": "This first-order formula was chosen here over the full quasi-harmonic one because it matched measured expansions better, and this crystal may have been among those compared."}], "measured": [{"quantity": "linear thermal expansion", "value": 29, "conditions": "at 293 K, from a compilation of the literature", "source": "assessed by Corruccini and Gniewek, NBS Monograph 29, 1961"}, {"quantity": "Grüneisen parameter", "value": 2.65, "conditions": "at about 298 K, from expansion, elasticity and heat capacity", "source": "assessed by Hofmeister, Materials, 2021"}], "calculated": {"learned potentials": [{"method": "PET-MAD, quasi-harmonic to first order, on a structure that the potential relaxed and DFT didn't, at 300 K", "program": "the learned potential PET-MAD", "relaxed_again_from": "r²SCAN", "calculation": "quasi-harmonic phonons in a learned potential", "values": {"linear thermal expansion": 25.7, "Grüneisen parameter": 2.65}, "minus_measured": {"linear thermal expansion": -3.3, "Grüneisen parameter": 0.0}, "vCPU_hours": 0.041, "longest_run": "The learned potential PET-MAD, relaxation, and quasi-harmonic phonons in supercells (1-atom unit cell): 24 s on 4 vCPUs (AMD EPYC)"}, {"method": "PET-OMAD, quasi-harmonic to first order, on a structure that the potential relaxed and DFT didn't, at 300 K", "program": "the learned potential PET-OMAD", "relaxed_again_from": "r²SCAN", "calculation": "quasi-harmonic phonons in a learned potential", "values": {"linear thermal expansion": 31.7, "Grüneisen parameter": 2.69}, "minus_measured": {"linear thermal expansion": 2.7, "Grüneisen parameter": 0.04}, "vCPU_hours": 0.033, "longest_run": "The learned potential PET-OMAD, relaxation, and quasi-harmonic phonons in supercells (1-atom unit cell): 20 s on 4 vCPUs (AMD EPYC)"}, {"method": "PET-OMat, quasi-harmonic to first order, on a structure that the potential relaxed and DFT didn't, at 300 K", "program": "the learned potential PET-OMat", "relaxed_again_from": "r²SCAN", "calculation": "quasi-harmonic phonons in a learned potential", "values": {"linear thermal expansion": 19.5, "Grüneisen parameter": 1.88}, "minus_measured": {"linear thermal expansion": -9.5, "Grüneisen parameter": -0.77}, "vCPU_hours": 0.033, "longest_run": "The learned potential PET-OMat, relaxation, and quasi-harmonic phonons in supercells (1-atom unit cell): 20 s on 4 vCPUs (AMD EPYC)"}], "GGAs": [{"method": "PBEsol, quasi-harmonic to first order, at 300 K, on the crystal relaxed again in that", "program": "The DFT code; the learned potential PET-OMAD; the learned potential PET-MAD; the learned potential PET-OMat", "relaxed_again_from": "r²SCAN", "calculation": "quasi-harmonic phonons", "notes": ["Learned potentials only chose its wavevectors and screened its stability."], "values": {"linear thermal expansion": 23.1, "Grüneisen parameter": 2.35}, "minus_measured": {"linear thermal expansion": -5.9, "Grüneisen parameter": -0.3}, "vCPU_hours": 0.25, "longest_run": "PBEsol single point (6 atoms, 180 k-points): 19 s on 4 vCPUs (Intel Xeon)", "notes_on_the_results": {"notes": ["In our test the first-order coefficient in plain PBEsol was 14 to 24% too low for five soft metals, of the alkalis and the heaviest p elements."]}}], "meta-GGAs": [{"method": "r²SCAN, quasi-harmonic to first order, at 300 K", "program": "The DFT code; the learned potential PET-OMAD; the learned potential PET-MAD; the learned potential PET-OMat", "structure_from": "r²SCAN", "calculation": "quasi-harmonic phonons", "notes": ["Learned potentials only chose its wavevectors and screened its stability."], "values": {"linear thermal expansion": 30.5, "Grüneisen parameter": 2.99}, "minus_measured": {"linear thermal expansion": 1.5, "Grüneisen parameter": 0.34}, "vCPU_hours": 0.44, "longest_run": "r²SCAN single point (6 atoms, 160 k-points): 38 s on 4 vCPUs (Intel Xeon)"}]}}